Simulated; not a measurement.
{"formula": "LuPO4", "space_group": "I4_1/amd", "property": "heat capacity and entropy", "units": {"heat capacity": "J/(K·mol of atoms)", "standard entropy": "J/(K·mol of atoms)"}, "notes": ["A measured heat capacity is at constant pressure, and so tends to lie above one at constant volume. It also includes any share of the spins and of the conduction electrons.", "A measured entropy includes any share of the spins and of the conduction electrons, and what expansion adds, which a value at a fixed volume leaves out.", "The starting structure is a measured one from the Crystallography Open Database, with 12 atoms in the primitive cell.", "A method without structure_from relaxed the crystal itself. Its time sums all of its runs on this crystal, with any search of magnetic orders. A method with structure_from starts from that ground state, whose runs its time leaves out, and so does one with relaxed_again_from, which then relaxes the crystal by its own method. Runs on elements and free atoms, which many crystals share, are mostly left out too. Machines differ, so like runs' times can differ severalfold. K-points are counted before symmetry."], "measured": [{"quantity": "heat capacity", "value": 16.62, "conditions": "at 298 K, by adiabatic calorimetry", "source": "assessed by Gysi et al., Chemical Geology, 2021"}, {"quantity": "standard entropy", "value": 16.62, "conditions": "at 298 K, by adiabatic calorimetry", "source": "quoted by Gysi et al., Chemical Geology, 2021"}], "calculated": {"learned potentials": [{"method": "PET-MAD, quasi-harmonic to first order, at constant pressure, on a structure that the potential relaxed and DFT didn't, at 300 K", "program": "the learned potential PET-MAD", "relaxed_again_from": "r²SCAN", "calculation": "quasi-harmonic phonons in a learned potential", "values": {"heat capacity": 17.1}, "minus_measured": {"heat capacity": 0.5}, "vCPU_hours": 0.16, "longest_run": "The learned potential PET-MAD, relaxation, and quasi-harmonic phonons in supercells (12-atom unit cell): 2.2 min on 4 vCPUs (AMD EPYC)"}, {"method": "PET-OMat, quasi-harmonic to first order, at constant pressure, on a structure that the potential relaxed and DFT didn't, at 300 K", "program": "the learned potential PET-OMat", "relaxed_again_from": "r²SCAN", "calculation": "quasi-harmonic phonons in a learned potential", "values": {"heat capacity": 17.0}, "minus_measured": {"heat capacity": 0.4}, "vCPU_hours": 0.12, "longest_run": "The learned potential PET-OMat, relaxation, and quasi-harmonic phonons in supercells (12-atom unit cell): 96 s on 4 vCPUs (AMD EPYC)"}], "GGAs": [{"method": "PBEsol, quasi-harmonic to first order, at constant pressure, with the electrons' part, if any, at 300 K, on the crystal relaxed again in that", "program": "The DFT code; the learned potential PET-MAD; the learned potential PET-OMat", "relaxed_again_from": "r²SCAN", "calculation": "quasi-harmonic phonons", "notes": ["Learned potentials only chose its wavevectors and screened its stability."], "values": {"heat capacity": 16.9}, "minus_measured": {"heat capacity": 0.3}, "vCPU_hours": 3.7, "longest_run": "PBEsol single point (48 atoms, 16 k-points): 42 s on 4 vCPUs (Intel Xeon)"}], "meta-GGAs": [{"method": "r²SCAN, quasi-harmonic to first order, at constant pressure, with the electrons' part, if any, at 300 K", "program": "The DFT code; the learned potential PET-MAD; the learned potential PET-OMat", "structure_from": "r²SCAN", "calculation": "quasi-harmonic phonons", "notes": ["Learned potentials only chose its wavevectors and screened its stability."], "values": {"heat capacity": 16.6}, "minus_measured": {"heat capacity": 0.0}, "vCPU_hours": 7.7, "longest_run": "r²SCAN single point (48 atoms, 16 k-points): 43 s on 16 vCPUs (Intel Xeon)"}]}, "without_a_value": [{"methods": ["quasi-harmonic phonons in a learned potential (potential: PET-OMAD), on r²SCAN"]}]}